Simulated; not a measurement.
{"formula": "NaF", "space_group": "Fm-3m", "property": "stiffness", "units": {"bulk modulus": "GPa", "isotropic shear modulus": "GPa", "elastic constant C₁₁": "GPa", "elastic constant C₁₂": "GPa", "elastic constant C₄₄": "GPa", "hardness": "GPa"}, "notes": ["Crystals usually soften as they warm, so a modulus that is measured at room temperature tends to lie below the true one at 0 K.", "A hardness depends on the load, and on the sample's defects and grain size.", "Where a quantity has two measured values, the differences are from the first that is of the same thing as the calculation.", "The starting structure is a measured one from the Crystallography Open Database, with 2 atoms in the primitive cell.", "A method without structure_from relaxed the crystal itself. Its time sums all of its runs on this crystal, with any search of magnetic orders. A method with structure_from starts from that ground state, whose runs its time leaves out, and so does one with relaxed_again_from, which then relaxes the crystal by its own method. Runs on elements and free atoms, which many crystals share, are mostly left out too. Machines differ, so like runs' times can differ severalfold. K-points are counted before symmetry."], "measured": [{"quantity": "bulk modulus", "value": 48.3, "conditions": "at room temperature, by ultrasonic pulse superposition, on a single crystal", "source": "Jones, thesis, 1976"}, {"quantity": "isotropic shear modulus", "value": 31.4, "conditions": "at room temperature, by ultrasonic pulse superposition, on a single crystal", "source": "Jones, thesis, 1976"}, {"quantity": "isotropic Poisson's ratio", "value": 0.236, "source": "quoted by Toher et al., arXiv:1611.05714, 2016"}, {"quantity": "elastic constant C₁₁", "value": 97.3, "conditions": "at 298 K, by ultrasonic pulse superposition, on a single crystal", "source": "Jones, thesis, 1976"}, {"quantity": "elastic constant C₁₁", "value": 108.5, "conditions": "at 4.2 K", "source": "quoted by Wang et al., RSC Advances, 2016"}, {"quantity": "elastic constant C₁₂", "value": 24.6, "conditions": "at 300 K, on a single crystal", "source": "quoted by Wang et al., RSC Advances, 2016"}, {"quantity": "elastic constant C₄₄", "value": 28.2, "conditions": "at 298 K, by ultrasonic pulse superposition, on a single crystal", "source": "Jones, thesis, 1976"}, {"quantity": "hardness", "value": 0.6, "conditions": "a Vickers hardness", "source": "quoted by Zhao et al., arXiv:2305.19991, 2023"}], "calculated": {"learned potentials": [{"method": "PET-MAD, Reuss's bound at 300 K, on a structure that the potential relaxed and DFT didn't", "program": "the learned potential PET-MAD", "relaxed_again_from": "r²SCAN", "calculation": "quasi-harmonic phonons in a learned potential", "values": {"bulk modulus": 45.7}, "details": {"bulk modulus": "and 53.5 at 0 K without vibrations"}, "minus_measured": {"bulk modulus": -2.6}, "vCPU_hours": 0.05, "longest_run": "The learned potential PET-MAD, relaxation, and quasi-harmonic phonons in supercells (2-atom unit cell): 34 s on 4 vCPUs (AMD EPYC)"}, {"method": "PET-OMAD, Reuss's bound at 300 K, on a structure that the potential relaxed and DFT didn't", "program": "the learned potential PET-OMAD", "relaxed_again_from": "r²SCAN", "calculation": "quasi-harmonic phonons in a learned potential", "values": {"bulk modulus": 41.0}, "details": {"bulk modulus": "and 46.9 at 0 K without vibrations"}, "minus_measured": {"bulk modulus": -7.3}, "vCPU_hours": 0.05, "longest_run": "The learned potential PET-OMAD, relaxation, and quasi-harmonic phonons in supercells (2-atom unit cell): 29 s on 4 vCPUs (AMD EPYC)"}, {"method": "PET-OMat, Reuss's bound at 300 K, on a structure that the potential relaxed and DFT didn't", "program": "the learned potential PET-OMat", "relaxed_again_from": "r²SCAN", "calculation": "quasi-harmonic phonons in a learned potential", "values": {"bulk modulus": 37.2}, "details": {"bulk modulus": "and 45.2 at 0 K without vibrations"}, "minus_measured": {"bulk modulus": -11.1}, "vCPU_hours": 0.049, "longest_run": "The learned potential PET-OMat, relaxation, and quasi-harmonic phonons in supercells (2-atom unit cell): 28 s on 4 vCPUs (AMD EPYC)"}], "the local density approximation": [{"method": "LDA", "program": "our DFT code", "structure_from": "LDA", "calculation": "small strains", "values": {"bulk modulus": 61.4, "isotropic shear modulus": 37.6, "isotropic Poisson's ratio": 0.246, "elastic constant C₁₁": 134, "elastic constant C₁₂": 25.0, "elastic constant C₄₄": 29.1}, "minus_measured": {"bulk modulus": 13.1, "isotropic shear modulus": 6.2, "isotropic Poisson's ratio": 0.01, "elastic constant C₁₁": 37, "elastic constant C₁₂": 0.4, "elastic constant C₄₄": 0.9}, "vCPU_hours": 0.0022, "longest_run": "Our DFT code, LDA relaxation in a fixed cell for the elastic constants (2 atoms, 9×9×9 k-mesh, 1 step): 1 s on 4 vCPUs (Intel Xeon)"}], "GGAs": [{"method": "AM05", "program": "VASP 6.6.1", "structure_from": "AM05", "calculation": "small strains", "values": {"bulk modulus": 43.4, "isotropic shear modulus": 29.9, "isotropic Poisson's ratio": 0.22, "elastic constant C₁₁": 88.8, "elastic constant C₁₂": 20.7, "elastic constant C₄₄": 27.4}, "minus_measured": {"bulk modulus": -4.9, "isotropic shear modulus": -1.5, "isotropic Poisson's ratio": -0.016, "elastic constant C₁₁": -8.5, "elastic constant C₁₂": -3.9, "elastic constant C₄₄": -0.8}}, {"method": "BLYP", "program": "our DFT code", "structure_from": "BLYP", "calculation": "small strains", "values": {"bulk modulus": 44.4, "isotropic shear modulus": 29.5, "isotropic Poisson's ratio": 0.228, "elastic constant C₁₁": 88.4, "elastic constant C₁₂": 22.4, "elastic constant C₄₄": 27.4}, "minus_measured": {"bulk modulus": -3.9, "isotropic shear modulus": -1.9, "isotropic Poisson's ratio": -0.008, "elastic constant C₁₁": -8.9, "elastic constant C₁₂": -2.2, "elastic constant C₄₄": -0.8}, "vCPU_hours": 0.0022, "longest_run": "Our DFT code, BLYP relaxation in a fixed cell for the elastic constants (2 atoms, 9×9×9 k-mesh, 1 step): 1 s on 4 vCPUs (Intel Xeon)"}, {"method": "PBE", "program": "our DFT code", "structure_from": "PBE", "calculation": "small strains", "values": {"bulk modulus": 44.8, "isotropic shear modulus": 29.5, "isotropic Poisson's ratio": 0.23, "elastic constant C₁₁": 90.3, "elastic constant C₁₂": 22.1, "elastic constant C₄₄": 26.8}, "minus_measured": {"bulk modulus": -3.5, "isotropic shear modulus": -1.9, "isotropic Poisson's ratio": -0.006, "elastic constant C₁₁": -7.0, "elastic constant C₁₂": -2.5, "elastic constant C₄₄": -1.4}, "vCPU_hours": 0.0022, "longest_run": "Our DFT code, PBE relaxation in a fixed cell for the elastic constants (2 atoms, 9×9×9 k-mesh, 1 step): 1 s on 4 vCPUs (Intel Xeon)"}, {"method": "PBEsol", "program": "our DFT code", "structure_from": "PBEsol", "calculation": "small strains", "values": {"bulk modulus": 48.7, "isotropic shear modulus": 31.7, "isotropic Poisson's ratio": 0.233, "elastic constant C₁₁": 102, "elastic constant C₁₂": 22.1, "elastic constant C₄₄": 27.2}, "minus_measured": {"bulk modulus": 0.4, "isotropic shear modulus": 0.3, "isotropic Poisson's ratio": -0.003, "elastic constant C₁₁": 5, "elastic constant C₁₂": -2.5, "elastic constant C₄₄": -1.0}, "vCPU_hours": 0.0044, "longest_run": "Our DFT code, PBEsol relaxation in a fixed cell for the elastic constants (2 atoms, 9×9×9 k-mesh, 1 step): 3 s on 4 vCPUs (Intel Xeon)"}, {"method": "PBEsol, Reuss's bound at 300 K, on the crystal relaxed again in that", "program": "Our DFT code; the learned potential PET-OMAD; the learned potential PET-MAD; the learned potential PET-OMat", "relaxed_again_from": "r²SCAN", "calculation": "quasi-harmonic phonons", "notes": ["Learned potentials only chose its wavevectors and screened its stability."], "values": {"bulk modulus": 41.8}, "details": {"bulk modulus": "and 48.5 at 0 K without vibrations"}, "minus_measured": {"bulk modulus": -6.5}, "vCPU_hours": 0.16, "longest_run": "Our DFT code, PBEsol single point (8 atoms, 112 k-points, 527 eV cutoff): 10 s on 4 vCPUs (Intel Xeon)"}, {"method": "revPBE", "program": "our DFT code", "structure_from": "revPBE", "calculation": "small strains", "values": {"bulk modulus": 37.7, "isotropic shear modulus": 25.8, "isotropic Poisson's ratio": 0.221, "elastic constant C₁₁": 72.4, "elastic constant C₁₂": 20.4, "elastic constant C₄₄": 25.7}, "minus_measured": {"bulk modulus": -10.6, "isotropic shear modulus": -5.6, "isotropic Poisson's ratio": -0.015, "elastic constant C₁₁": -24.9, "elastic constant C₁₂": -4.2, "elastic constant C₄₄": -2.5}, "vCPU_hours": 0.0022, "longest_run": "Our DFT code, revPBE relaxation in a fixed cell for the elastic constants (2 atoms, 9×9×9 k-mesh, 1 step): 1 s on 4 vCPUs (Intel Xeon)"}, {"method": "RPBE", "program": "our DFT code", "structure_from": "RPBE", "calculation": "small strains", "values": {"bulk modulus": 37.6, "isotropic shear modulus": 25.6, "isotropic Poisson's ratio": 0.223, "elastic constant C₁₁": 71.6, "elastic constant C₁₂": 20.6, "elastic constant C₄₄": 25.6}, "minus_measured": {"bulk modulus": -10.7, "isotropic shear modulus": -5.8, "isotropic Poisson's ratio": -0.013, "elastic constant C₁₁": -25.7, "elastic constant C₁₂": -4.0, "elastic constant C₄₄": -2.6}, "vCPU_hours": 0.0022, "longest_run": "Our DFT code, RPBE relaxation in a fixed cell for the elastic constants (2 atoms, 9×9×9 k-mesh, 1 step): 1 s on 4 vCPUs (Intel Xeon)"}], "GGAs with dispersion forces": [{"method": "BEEF-vdW", "program": "VASP 6.6.1", "structure_from": "BEEF-vdW", "calculation": "small strains", "values": {"bulk modulus": 44.0, "isotropic shear modulus": 31.7, "isotropic Poisson's ratio": 0.209, "elastic constant C₁₁": 89.9, "elastic constant C₁₂": 21.0, "elastic constant C₄₄": 30.0}, "minus_measured": {"bulk modulus": -4.3, "isotropic shear modulus": 0.3, "isotropic Poisson's ratio": -0.027, "elastic constant C₁₁": -7.4, "elastic constant C₁₂": -3.6, "elastic constant C₄₄": 1.8}}, {"method": "optB86b-vdW", "program": "VASP 6.6.1", "structure_from": "optB86b-vdW", "calculation": "small strains", "values": {"bulk modulus": 48.0, "isotropic shear modulus": 32.8, "isotropic Poisson's ratio": 0.222, "elastic constant C₁₁": 106, "elastic constant C₁₂": 19.3, "elastic constant C₄₄": 27.3}, "minus_measured": {"bulk modulus": -0.3, "isotropic shear modulus": 1.4, "isotropic Poisson's ratio": -0.014, "elastic constant C₁₁": 9, "elastic constant C₁₂": -5.3, "elastic constant C₄₄": -0.9}}, {"method": "optB88-vdW", "program": "VASP 6.6.1", "structure_from": "optB88-vdW", "calculation": "small strains", "values": {"bulk modulus": 50.6, "isotropic shear modulus": 33.8, "isotropic Poisson's ratio": 0.227, "elastic constant C₁₁": 111, "elastic constant C₁₂": 20.3, "elastic constant C₄₄": 27.6}, "minus_measured": {"bulk modulus": 2.3, "isotropic shear modulus": 2.4, "isotropic Poisson's ratio": -0.009, "elastic constant C₁₁": 14, "elastic constant C₁₂": -4.3, "elastic constant C₄₄": -0.6}}, {"method": "PBE+D3", "program": "our DFT code", "structure_from": "PBE+D3", "calculation": "small strains", "values": {"bulk modulus": 50.2, "isotropic shear modulus": 32.8, "isotropic Poisson's ratio": 0.232, "elastic constant C₁₁": 109, "elastic constant C₁₂": 20.8, "elastic constant C₄₄": 26.8}, "minus_measured": {"bulk modulus": 1.9, "isotropic shear modulus": 1.4, "isotropic Poisson's ratio": -0.004, "elastic constant C₁₁": 12, "elastic constant C₁₂": -3.8, "elastic constant C₄₄": -1.4}, "vCPU_hours": 0.0022, "longest_run": "Our DFT code, PBE+D3 relaxation in a fixed cell for the elastic constants (2 atoms, 9×9×9 k-mesh, 1 step): 1 s on 4 vCPUs (Intel Xeon)"}, {"method": "rev-vdW-DF2", "program": "VASP 6.6.1", "structure_from": "rev-vdW-DF2", "calculation": "small strains", "values": {"bulk modulus": 48.2, "isotropic shear modulus": 32.7, "isotropic Poisson's ratio": 0.223, "elastic constant C₁₁": 104, "elastic constant C₁₂": 20.1, "elastic constant C₄₄": 27.6}, "minus_measured": {"bulk modulus": -0.1, "isotropic shear modulus": 1.3, "isotropic Poisson's ratio": -0.013, "elastic constant C₁₁": 7, "elastic constant C₁₂": -4.5, "elastic constant C₄₄": -0.6}}, {"method": "revPBE+D3", "program": "our DFT code", "structure_from": "revPBE+D3", "calculation": "small strains", "values": {"bulk modulus": 46.3, "isotropic shear modulus": 31.4, "isotropic Poisson's ratio": 0.223, "elastic constant C₁₁": 104, "elastic constant C₁₂": 17.3, "elastic constant C₄₄": 25.3}, "minus_measured": {"bulk modulus": -2.0, "isotropic shear modulus": 0.0, "isotropic Poisson's ratio": -0.013, "elastic constant C₁₁": 7, "elastic constant C₁₂": -7.3, "elastic constant C₄₄": -2.9}, "vCPU_hours": 0.0022, "longest_run": "Our DFT code, revPBE+D3 relaxation in a fixed cell for the elastic constants (2 atoms, 9×9×9 k-mesh, 1 step): 1 s on 4 vCPUs (Intel Xeon)"}, {"method": "rVV10", "program": "VASP 6.6.1", "structure_from": "rVV10", "calculation": "small strains", "values": {"bulk modulus": 52.4, "isotropic shear modulus": 33.5, "isotropic Poisson's ratio": 0.237, "elastic constant C₁₁": 113, "elastic constant C₁₂": 22.0, "elastic constant C₄₄": 27.2}, "minus_measured": {"bulk modulus": 4.1, "isotropic shear modulus": 2.1, "isotropic Poisson's ratio": 0.001, "elastic constant C₁₁": 16, "elastic constant C₁₂": -2.6, "elastic constant C₄₄": -1.0}}, {"method": "vdW-DF-cx", "program": "VASP 6.6.1", "structure_from": "vdW-DF-cx", "calculation": "small strains", "values": {"bulk modulus": 43.5, "isotropic shear modulus": 31.0, "isotropic Poisson's ratio": 0.212, "elastic constant C₁₁": 95.4, "elastic constant C₁₂": 17.6, "elastic constant C₄₄": 26.6}, "minus_measured": {"bulk modulus": -4.8, "isotropic shear modulus": -0.4, "isotropic Poisson's ratio": -0.024, "elastic constant C₁₁": -1.9, "elastic constant C₁₂": -7.0, "elastic constant C₄₄": -1.6}}, {"method": "vdW-DF2", "program": "VASP 6.6.1", "structure_from": "vdW-DF2", "calculation": "small strains", "values": {"bulk modulus": 50.2, "isotropic shear modulus": 32.9, "isotropic Poisson's ratio": 0.231, "elastic constant C₁₁": 106, "elastic constant C₁₂": 22.1, "elastic constant C₄₄": 27.8}, "minus_measured": {"bulk modulus": 1.9, "isotropic shear modulus": 1.5, "isotropic Poisson's ratio": -0.005, "elastic constant C₁₁": 9, "elastic constant C₁₂": -2.5, "elastic constant C₄₄": -0.4}}, {"method": "vdW-DF3-opt2", "program": "VASP 6.6.1", "structure_from": "vdW-DF3-opt2", "calculation": "small strains", "values": {"bulk modulus": 50.4, "isotropic shear modulus": 33.7, "isotropic Poisson's ratio": 0.226, "elastic constant C₁₁": 110, "elastic constant C₁₂": 20.7, "elastic constant C₄₄": 27.9}, "minus_measured": {"bulk modulus": 2.1, "isotropic shear modulus": 2.3, "isotropic Poisson's ratio": -0.01, "elastic constant C₁₁": 13, "elastic constant C₁₂": -3.9, "elastic constant C₄₄": -0.3}}], "meta-GGAs": [{"method": "LAK", "program": "VASP 6.6.1", "structure_from": "LAK", "calculation": "small strains", "values": {"bulk modulus": 63.9, "isotropic shear modulus": 37.3, "isotropic Poisson's ratio": 0.256, "elastic constant C₁₁": 144, "elastic constant C₁₂": 24.1, "elastic constant C₄₄": 26.9}, "minus_measured": {"bulk modulus": 15.6, "isotropic shear modulus": 5.9, "isotropic Poisson's ratio": 0.02, "elastic constant C₁₁": 47, "elastic constant C₁₂": -0.5, "elastic constant C₄₄": -1.3}}, {"method": "MS2", "program": "VASP 6.6.1", "structure_from": "MS2", "calculation": "small strains", "values": {"bulk modulus": 51.4, "isotropic shear modulus": 33.6, "isotropic Poisson's ratio": 0.232, "elastic constant C₁₁": 110, "elastic constant C₁₂": 22.2, "elastic constant C₄₄": 28.1}, "minus_measured": {"bulk modulus": 3.1, "isotropic shear modulus": 2.2, "isotropic Poisson's ratio": -0.004, "elastic constant C₁₁": 13, "elastic constant C₁₂": -2.4, "elastic constant C₄₄": -0.1}}, {"method": "OFR2", "program": "VASP 6.6.1", "structure_from": "OFR2", "calculation": "small strains", "values": {"bulk modulus": 53.8, "isotropic shear modulus": 35.7, "isotropic Poisson's ratio": 0.228, "elastic constant C₁₁": 119, "elastic constant C₁₂": 21.2, "elastic constant C₄₄": 28.8}, "minus_measured": {"bulk modulus": 5.5, "isotropic shear modulus": 4.3, "isotropic Poisson's ratio": -0.008, "elastic constant C₁₁": 22, "elastic constant C₁₂": -3.4, "elastic constant C₄₄": 0.6}}, {"method": "revTPSS", "program": "VASP 6.6.1", "structure_from": "revTPSS", "calculation": "small strains", "values": {"bulk modulus": 43.9, "isotropic shear modulus": 31.2, "isotropic Poisson's ratio": 0.213, "elastic constant C₁₁": 92.6, "elastic constant C₁₂": 19.6, "elastic constant C₄₄": 28.1}, "minus_measured": {"bulk modulus": -4.4, "isotropic shear modulus": -0.2, "isotropic Poisson's ratio": -0.023, "elastic constant C₁₁": -4.7, "elastic constant C₁₂": -5.0, "elastic constant C₄₄": -0.1}}, {"method": "r²SCAN", "program": "our DFT code", "structure_from": "r²SCAN", "calculation": "small strains", "values": {"bulk modulus": 54.5, "isotropic shear modulus": 35.5, "isotropic Poisson's ratio": 0.232, "elastic constant C₁₁": 119, "elastic constant C₁₂": 22.3, "elastic constant C₄₄": 28.9}, "minus_measured": {"bulk modulus": 6.2, "isotropic shear modulus": 4.1, "isotropic Poisson's ratio": -0.004, "elastic constant C₁₁": 22, "elastic constant C₁₂": -2.3, "elastic constant C₄₄": 0.7}, "vCPU_hours": 0.0078, "longest_run": "Our DFT code, r²SCAN relaxation in a fixed cell for the elastic constants (2 atoms, 9×9×9 k-mesh, 1 step): 4 s on 4 vCPUs (AMD EPYC 9R45)"}, {"method": "r²SCAN", "program": "VASP 6.6.1", "structure_from": "r²SCAN", "calculation": "small strains", "values": {"bulk modulus": 55.6, "isotropic shear modulus": 36.5, "isotropic Poisson's ratio": 0.231, "elastic constant C₁₁": 122, "elastic constant C₁₂": 22.2, "elastic constant C₄₄": 29.5}, "minus_measured": {"bulk modulus": 7.3, "isotropic shear modulus": 5.1, "isotropic Poisson's ratio": -0.005, "elastic constant C₁₁": 25, "elastic constant C₁₂": -2.4, "elastic constant C₄₄": 1.3}}, {"method": "r²SCAN+D3", "program": "our DFT code", "structure_from": "r²SCAN+D3", "calculation": "small strains", "values": {"bulk modulus": 57.7, "isotropic shear modulus": 37.3, "isotropic Poisson's ratio": 0.234, "elastic constant C₁₁": 130, "elastic constant C₁₂": 21.8, "elastic constant C₄₄": 29.0}, "minus_measured": {"bulk modulus": 9.4, "isotropic shear modulus": 5.9, "isotropic Poisson's ratio": -0.002, "elastic constant C₁₁": 33, "elastic constant C₁₂": -2.8, "elastic constant C₄₄": 0.8}, "vCPU_hours": 0.011, "longest_run": "Our DFT code, r²SCAN+D3 relaxation in a fixed cell for the elastic constants (2 atoms, 9×9×9 k-mesh, 1 step): 5 s on 4 vCPUs (Intel Xeon)"}, {"method": "r²SCAN+D4", "program": "our DFT code", "structure_from": "r²SCAN+D4", "calculation": "small strains", "values": {"bulk modulus": 55.3, "isotropic shear modulus": 36.0, "isotropic Poisson's ratio": 0.233, "elastic constant C₁₁": 121, "elastic constant C₁₂": 22.2, "elastic constant C₄₄": 28.9}, "minus_measured": {"bulk modulus": 7.0, "isotropic shear modulus": 4.6, "isotropic Poisson's ratio": -0.003, "elastic constant C₁₁": 24, "elastic constant C₁₂": -2.4, "elastic constant C₄₄": 0.7}, "vCPU_hours": 0.0067, "longest_run": "Our DFT code, r²SCAN+D4 relaxation in a fixed cell for the elastic constants (2 atoms, 9×9×9 k-mesh, 1 step): 2 s on 4 vCPUs (Intel Xeon)"}, {"method": "r²SCAN+rVV10", "program": "our DFT code", "structure_from": "r²SCAN+rVV10", "calculation": "small strains", "values": {"bulk modulus": 57.0, "isotropic shear modulus": 36.8, "isotropic Poisson's ratio": 0.235, "elastic constant C₁₁": 127, "elastic constant C₁₂": 22.0, "elastic constant C₄₄": 28.8}, "minus_measured": {"bulk modulus": 8.7, "isotropic shear modulus": 5.4, "isotropic Poisson's ratio": -0.001, "elastic constant C₁₁": 30, "elastic constant C₁₂": -2.6, "elastic constant C₄₄": 0.6}, "vCPU_hours": 0.022, "longest_run": "Our DFT code, r²SCAN+rVV10 relaxation in a fixed cell for the elastic constants (2 atoms, 9×9×9 k-mesh, 1 step): 10 s on 4 vCPUs (Intel Xeon)"}, {"method": "r²SCAN, Reuss's bound at 300 K", "program": "Our DFT code; the learned potential PET-OMAD; the learned potential PET-MAD; the learned potential PET-OMat", "structure_from": "r²SCAN", "calculation": "quasi-harmonic phonons", "notes": ["Learned potentials only chose its wavevectors and screened its stability."], "values": {"bulk modulus": 47.5}, "details": {"bulk modulus": "and 54.4 at 0 K without vibrations"}, "minus_measured": {"bulk modulus": -0.8}, "vCPU_hours": 0.3, "longest_run": "Our DFT code, r²SCAN single point (8 atoms, 100 k-points): 15 s on 4 vCPUs (Intel Xeon Platinum 8488C)"}, {"method": "SCAN", "program": "VASP 6.6.1", "relaxed_again_from": "SCAN", "calculation": "small strains", "values": {"bulk modulus": 57.4, "isotropic shear modulus": 36.5, "isotropic Poisson's ratio": 0.238, "elastic constant C₁₁": 127, "elastic constant C₁₂": 22.8, "elastic constant C₄₄": 28.7}, "minus_measured": {"bulk modulus": 9.1, "isotropic shear modulus": 5.1, "isotropic Poisson's ratio": 0.002, "elastic constant C₁₁": 30, "elastic constant C₁₂": -1.8, "elastic constant C₄₄": 0.5}, "notes_on_the_results": {"notes": ["VASP left the PAW compensation charge out of the functional (LNOAUGXC), except in each run's rough start in PBEsol.", "The strained cells have a finer grid for the orbitals than the relaxation had (PREC = Accurate)."]}}], "hybrid functionals": [{"method": "B3LYP", "program": "our DFT code", "structure_from": "B3LYP", "calculation": "small strains in a hybrid", "notes": ["Our DFT code strained the relaxed crystal in B3LYP. Its stresses are corrected for a coarse k-mesh by runs of r²SCAN."], "values": {"bulk modulus": 49.7, "isotropic shear modulus": 32.7, "isotropic Poisson's ratio": 0.23, "elastic constant C₁₁": 101, "elastic constant C₁₂": 23.9, "elastic constant C₄₄": 29.2}, "minus_measured": {"bulk modulus": 1.4, "isotropic shear modulus": 1.3, "isotropic Poisson's ratio": -0.006, "elastic constant C₁₁": 4, "elastic constant C₁₂": -0.7, "elastic constant C₄₄": 1.0}, "vCPU_hours": 0.042, "longest_run": "Our DFT code, r²SCAN relaxation in a fixed cell for the elastic constants (2 atoms, 9×9×9 k-mesh, 1 step): 4 s on 4 vCPUs (AMD EPYC)"}, {"method": "HSE06", "program": "our DFT code", "structure_from": "HSE06", "calculation": "small strains in HSE06", "notes": ["Our DFT code strained the relaxed crystal in HSE06. Its stresses are corrected for a coarse k-mesh by runs of r²SCAN."], "values": {"bulk modulus": 49.5, "isotropic shear modulus": 32.6, "isotropic Poisson's ratio": 0.23, "elastic constant C₁₁": 102, "elastic constant C₁₂": 23.5, "elastic constant C₄₄": 28.8}, "minus_measured": {"bulk modulus": 1.2, "isotropic shear modulus": 1.2, "isotropic Poisson's ratio": -0.006, "elastic constant C₁₁": 5, "elastic constant C₁₂": -1.1, "elastic constant C₄₄": 0.6}, "vCPU_hours": 0.034, "longest_run": "Our DFT code, HSE06 relaxation in a fixed cell for the elastic constants (2 atoms, 5×5×5 k-mesh, 1 step): 3 s on 16 vCPUs (Intel Xeon)"}, {"method": "HSE06+D3", "program": "our DFT code", "structure_from": "HSE06+D3", "calculation": "small strains in HSE06", "notes": ["Our DFT code strained the relaxed crystal in HSE06+D3. Its stresses are corrected for a coarse k-mesh by runs of r²SCAN+rVV10."], "values": {"bulk modulus": 57.5, "isotropic shear modulus": 37.1, "isotropic Poisson's ratio": 0.234, "elastic constant C₁₁": 129, "elastic constant C₁₂": 21.6, "elastic constant C₄₄": 28.9}, "minus_measured": {"bulk modulus": 9.2, "isotropic shear modulus": 5.7, "isotropic Poisson's ratio": -0.002, "elastic constant C₁₁": 32, "elastic constant C₁₂": -3.0, "elastic constant C₄₄": 0.7}, "vCPU_hours": 0.042, "longest_run": "Our DFT code, r²SCAN+rVV10 single point for the elastic constants (2 atoms, 9×9×9 k-mesh): 4 s on 4 vCPUs (Intel Xeon)"}, {"method": "HSEsol", "program": "our DFT code", "structure_from": "HSEsol", "calculation": "small strains in a hybrid", "notes": ["Our DFT code strained the relaxed crystal in HSEsol. Its stresses are corrected for a coarse k-mesh by runs of r²SCAN."], "values": {"bulk modulus": 52.6, "isotropic shear modulus": 34.3, "isotropic Poisson's ratio": 0.232, "elastic constant C₁₁": 111, "elastic constant C₁₂": 23.4, "elastic constant C₄₄": 29.2}, "minus_measured": {"bulk modulus": 4.3, "isotropic shear modulus": 2.9, "isotropic Poisson's ratio": -0.004, "elastic constant C₁₁": 14, "elastic constant C₁₂": -1.2, "elastic constant C₄₄": 1.0}, "vCPU_hours": 0.041, "longest_run": "Our DFT code, HSEsol relaxation in a fixed cell for the elastic constants (2 atoms, 5×5×5 k-mesh, 1 step): 3 s on 16 vCPUs (AMD EPYC)"}, {"method": "PBE0", "program": "our DFT code", "structure_from": "PBE0", "calculation": "small strains in a hybrid", "notes": ["Our DFT code strained the relaxed crystal in PBE0. Its stresses are corrected for a coarse k-mesh by runs of r²SCAN."], "values": {"bulk modulus": 49.5, "isotropic shear modulus": 32.6, "isotropic Poisson's ratio": 0.23, "elastic constant C₁₁": 102, "elastic constant C₁₂": 23.4, "elastic constant C₄₄": 28.8}, "minus_measured": {"bulk modulus": 1.2, "isotropic shear modulus": 1.2, "isotropic Poisson's ratio": -0.006, "elastic constant C₁₁": 5, "elastic constant C₁₂": -1.2, "elastic constant C₄₄": 0.6}, "vCPU_hours": 0.044, "longest_run": "Our DFT code, r²SCAN relaxation in a fixed cell for the elastic constants (2 atoms, 9×9×9 k-mesh, 1 step): 4 s on 4 vCPUs (AMD EPYC)"}, {"method": "r²SCAN0", "program": "our DFT code", "structure_from": "r²SCAN0", "calculation": "small strains in a hybrid", "notes": ["Our DFT code strained the relaxed crystal in r²SCAN0. Its stresses are corrected for a coarse k-mesh by runs of r²SCAN."], "values": {"bulk modulus": 57.0, "isotropic shear modulus": 37.0, "isotropic Poisson's ratio": 0.233, "elastic constant C₁₁": 124, "elastic constant C₁₂": 23.5, "elastic constant C₄₄": 30.1}, "minus_measured": {"bulk modulus": 8.7, "isotropic shear modulus": 5.6, "isotropic Poisson's ratio": -0.003, "elastic constant C₁₁": 27, "elastic constant C₁₂": -1.1, "elastic constant C₄₄": 1.9}, "vCPU_hours": 0.056, "longest_run": "Our DFT code, r²SCAN0 relaxation in a fixed cell for the elastic constants (2 atoms, 5×5×5 k-mesh, 1 step): 5 s on 16 vCPUs (Intel Xeon)"}, {"method": "r²SCANh", "program": "our DFT code", "structure_from": "r²SCANh", "calculation": "small strains in a hybrid", "notes": ["Our DFT code strained the relaxed crystal in r²SCANh. Its stresses are corrected for a coarse k-mesh by runs of r²SCAN."], "values": {"bulk modulus": 55.5, "isotropic shear modulus": 36.1, "isotropic Poisson's ratio": 0.232, "elastic constant C₁₁": 121, "elastic constant C₁₂": 22.8, "elastic constant C₄₄": 29.4}, "minus_measured": {"bulk modulus": 7.2, "isotropic shear modulus": 4.7, "isotropic Poisson's ratio": -0.004, "elastic constant C₁₁": 24, "elastic constant C₁₂": -1.8, "elastic constant C₄₄": 1.2}, "vCPU_hours": 0.049, "longest_run": "Our DFT code, r²SCAN relaxation in a fixed cell for the elastic constants (2 atoms, 9×9×9 k-mesh, 1 step): 4 s on 4 vCPUs (AMD EPYC)"}], "the RPA": [{"method": "RPA", "program": "our DFT code", "structure_from": "r²SCAN", "calculation": "the RPA on the bulk modulus", "uncertainty_of_the_calculation": {"bulk modulus": 2.9}, "notes": ["Only the RPA's energies were repeated. The cells and the curve's shape are the same in both results."], "values": {"bulk modulus": 53.0}, "minus_measured": {"bulk modulus": 4.7}, "vCPU_hours": 4.0, "longest_run": "Our DFT code, RPA@r²SCAN total energy at reduced cutoffs with its ground state (2 atoms, 6×6×6 k-mesh, 67 empty bands, 200 eV response cutoff): 2.4 min on 16 vCPUs (Intel Xeon)"}, {"method": "RPA", "program": "VASP 6.6.1; our DFT code", "structure_from": "r²SCAN", "calculation": "the RPA on the bulk modulus", "qualified_as": {"bulk modulus": "on PBEsol's orbitals, and not r²SCAN's"}, "uncertainty_of_the_calculation": {"bulk modulus": 4.9}, "values": {"bulk modulus": 52.8}, "minus_measured": {"bulk modulus": 4.5}}], "quantum Monte Carlo and coupled clusters": [{"method": "AFQMC, under hydrostatic pressure", "program": "Our DFT code; VASP 6.6.1", "structure_from": "r²SCAN", "calculation": "AFQMC on the volume", "qualified_as": {"bulk modulus": "in a supercell of 8 atoms, carried to the infinite crystal by the RPA"}, "uncertainty_of_the_calculation": {"bulk modulus": 6.0}, "notes": ["Our DFT code calculated the energy by auxiliary-field quantum Monte Carlo (AFQMC) at 10.97, 12.12 and 13.40 Å³ per atom, in a supercell of 8 atoms at one k-point, with a basis made from PBEsol's orbitals. VASP carried it to the infinite crystal by the random-phase approximation (RPA) on Hartree–Fock orbitals."], "values": {"bulk modulus": 56.9}, "minus_measured": {"bulk modulus": 8.6}}]}, "notes_on_the_results": {"notes_on_several_methods": [{"methods": ["LAK", "MS2", "OFR2", "revTPSS", "r²SCAN in VASP 6.6.1, on the structure from r²SCAN"]}]}}